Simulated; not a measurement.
{"formula": "Co2B", "space_group": "I4/mcm", "property": "cell", "units": {"volume": "Å³ per atom", "a": "Å", "c": "Å"}, "notes": ["The measured volume is a single paper's, mostly at room temperature, and other papers' can differ from it by 1 or 2%.", "A calculated cell leaves out zero-point and thermal expansion, unless its method names them.", "The starting structure is a measured one from the Crystallography Open Database, with 6 atoms in the primitive cell.", "Each ground state has the lowest of a few collinear magnetic orders, which needn't be the real crystal's.", "A method without structure_from relaxed the crystal itself. Its time sums all of its runs on this crystal, with any search of magnetic orders. A method with structure_from starts from that ground state, whose runs its time leaves out, and so does one with relaxed_again_from, which then relaxes the crystal by its own method. Runs on elements and free atoms, which many crystals share, are mostly left out too. Machines differ, so like runs' times can differ severalfold. K-points are counted before symmetry."], "measured": [{"quantity": "volume", "value": 8.85, "conditions": "at an unlisted temperature", "source": "Anisotropy in single-crystal refractory compounds, Proceedings of an international symposium 1, 3, 1968; COD 1511063"}, {"quantity": "a", "value": 5.016, "conditions": "at an unlisted temperature", "source": "Anisotropy in single-crystal refractory compounds, Proceedings of an international symposium 1, 3, 1968; COD 1511063"}, {"quantity": "c", "value": 4.22, "conditions": "at an unlisted temperature", "source": "Anisotropy in single-crystal refractory compounds, Proceedings of an international symposium 1, 3, 1968; COD 1511063"}], "calculated": {"learned potentials": [{"method": "MACE-MPA-0 (a learned potential that was trained on PBE), at its own relaxed structure and not DFT's", "program": "UPET 0.3.1; MACE 0.3.16; ASE 3.30", "calculation": "a look by learned potentials", "values": {"volume": 8.63}, "minus_measured": {"volume": -0.22}, "vCPU_hours": 0.26, "longest_run": "The learned potentials MACE-MPA-0, PET-MAD, PET-OMat and PET-OMATPES, relaxation in each (16 atoms): 36 s on 4 vCPUs (AMD EPYC)", "time_is_shared_with": ["PET-OMATPES", "PET-OMat"]}, {"method": "PET-OMat (a learned potential that was trained on PBE), at its own relaxed structure and not DFT's", "program": "UPET 0.3.1; MACE 0.3.16; ASE 3.30", "calculation": "a look by learned potentials", "values": {"volume": 8.66}, "minus_measured": {"volume": -0.19}, "vCPU_hours": 0.26, "longest_run": "The learned potentials MACE-MPA-0, PET-MAD, PET-OMat and PET-OMATPES, relaxation in each (16 atoms): 36 s on 4 vCPUs (AMD EPYC)", "time_is_shared_with": ["PET-OMATPES", "MACE-MPA-0"]}, {"method": "PET-OMATPES (a learned potential that was trained on r²SCAN), at its own relaxed structure and not DFT's", "program": "UPET 0.3.1; MACE 0.3.16; ASE 3.30", "calculation": "a look by learned potentials", "values": {"volume": 8.59}, "minus_measured": {"volume": -0.26}, "vCPU_hours": 0.26, "longest_run": "The learned potentials MACE-MPA-0, PET-MAD, PET-OMat and PET-OMATPES, relaxation in each (16 atoms): 36 s on 4 vCPUs (AMD EPYC)", "time_is_shared_with": ["PET-OMat", "MACE-MPA-0"]}], "the local density approximation": [{"method": "LDA", "program": "our DFT code", "values": {"volume": 8.12, "a": 4.862, "c": 4.123}, "minus_measured": {"volume": -0.73, "a": -0.154, "c": -0.097}, "volume_above_measured_percent": -8.2, "magnetic_order": "ferromagnetic", "vCPU_hours": 0.84, "longest_run": "Our DFT code, LDA single point (6 atoms, 9×9×9 k-mesh, spin-polarised, light settings): 44 s on 4 vCPUs (Intel Xeon)"}], "GGAs": [{"method": "AM05", "program": "VASP 6.6.1", "values": {"volume": 8.34, "a": 4.899, "c": 4.169}, "minus_measured": {"volume": -0.51, "a": -0.117, "c": -0.051}, "volume_above_measured_percent": -5.8, "magnetic_order": "ferromagnetic"}, {"method": "BLYP", "program": "our DFT code", "values": {"volume": 9.09, "a": 4.992, "c": 4.38}, "minus_measured": {"volume": 0.24, "a": -0.024, "c": 0.16}, "volume_above_measured_percent": 2.8, "magnetic_order": "ferromagnetic", "vCPU_hours": 0.73, "longest_run": "Our DFT code, BLYP single point (6 atoms, 576 k-points, spin-polarised, light settings): 67 s on 4 vCPUs (Intel Xeon)"}, {"method": "PBE", "program": "VASP 6.6.1", "values": {"volume": 8.71, "a": 4.952, "c": 4.263}, "minus_measured": {"volume": -0.14, "a": -0.064, "c": 0.043}, "volume_above_measured_percent": -1.5, "magnetic_order": "ferromagnetic"}, {"method": "PBE", "program": "our DFT code", "values": {"volume": 8.7, "a": 4.949, "c": 4.263}, "minus_measured": {"volume": -0.15, "a": -0.067, "c": 0.043}, "volume_above_measured_percent": -1.7, "magnetic_order": "ferromagnetic", "vCPU_hours": 0.5, "longest_run": "Our DFT code, PBE single point (12 atoms, 288 k-points, spin-polarised, light settings): 1.8 min on 4 vCPUs (Intel Xeon)"}, {"method": "PBEsol", "program": "our DFT code", "values": {"volume": 8.38, "a": 4.901, "c": 4.185}, "minus_measured": {"volume": -0.47, "a": -0.115, "c": -0.035}, "volume_above_measured_percent": -5.3, "magnetic_order": "ferromagnetic", "vCPU_hours": 0.5, "longest_run": "Our DFT code, PBEsol single point (6 atoms, 9×9×9 k-mesh, spin-polarised, light settings): 46 s on 4 vCPUs (Intel Xeon)"}, {"method": "PBEsol", "program": "VASP 6.6.1", "values": {"volume": 8.39, "a": 4.903, "c": 4.187}, "minus_measured": {"volume": -0.46, "a": -0.113, "c": -0.033}, "volume_above_measured_percent": -5.2, "magnetic_order": "ferromagnetic"}, {"method": "revPBE", "program": "our DFT code", "values": {"volume": 8.87, "a": 4.976, "c": 4.298}, "minus_measured": {"volume": 0.02, "a": -0.04, "c": 0.078}, "volume_above_measured_percent": 0.2, "magnetic_order": "ferromagnetic", "vCPU_hours": 0.94, "longest_run": "Our DFT code, revPBE single point (12 atoms, 288 k-points, spin-polarised, light settings): 2.9 min on 4 vCPUs (Intel Xeon)"}, {"method": "RPBE", "program": "our DFT code", "values": {"volume": 8.93, "a": 4.986, "c": 4.31}, "minus_measured": {"volume": 0.08, "a": -0.03, "c": 0.09}, "volume_above_measured_percent": 0.9, "magnetic_order": "ferromagnetic", "vCPU_hours": 0.84, "longest_run": "Our DFT code, RPBE single point (12 atoms, 288 k-points, spin-polarised, light settings): 3.4 min on 4 vCPUs (Intel Xeon)"}], "GGAs with dispersion forces": [{"method": "BEEF-vdW", "program": "VASP 6.6.1", "values": {"volume": 8.85, "a": 4.978, "c": 4.287}, "minus_measured": {"volume": 0.0, "a": -0.038, "c": 0.067}, "volume_above_measured_percent": 0.0, "magnetic_order": "ferromagnetic"}, {"method": "optB86b-vdW", "program": "VASP 6.6.1", "values": {"volume": 8.57, "a": 4.93, "c": 4.229}, "minus_measured": {"volume": -0.28, "a": -0.086, "c": 0.009}, "volume_above_measured_percent": -3.2, "magnetic_order": "ferromagnetic"}, {"method": "optB88-vdW", "program": "VASP 6.6.1", "values": {"volume": 8.7, "a": 4.946, "c": 4.27}, "minus_measured": {"volume": -0.15, "a": -0.07, "c": 0.05}, "volume_above_measured_percent": -1.6, "magnetic_order": "ferromagnetic"}, {"method": "PBE+D3", "program": "our DFT code", "values": {"volume": 8.45, "a": 4.912, "c": 4.201}, "minus_measured": {"volume": -0.4, "a": -0.104, "c": -0.019}, "volume_above_measured_percent": -4.5, "magnetic_order": "ferromagnetic", "vCPU_hours": 1.2, "longest_run": "Our DFT code, PBE+D3 single point (12 atoms, 864 k-points, spin-polarised): 96 s on 16 vCPUs (AMD EPYC)"}, {"method": "rev-vdW-DF2", "program": "VASP 6.6.1", "values": {"volume": 8.57, "a": 4.931, "c": 4.231}, "minus_measured": {"volume": -0.28, "a": -0.085, "c": 0.011}, "volume_above_measured_percent": -3.1, "magnetic_order": "ferromagnetic"}, {"method": "revPBE+D3", "program": "our DFT code", "values": {"volume": 8.36, "a": 4.9, "c": 4.177}, "minus_measured": {"volume": -0.49, "a": -0.116, "c": -0.043}, "volume_above_measured_percent": -5.5, "magnetic_order": "ferromagnetic", "vCPU_hours": 0.49, "longest_run": "Our DFT code, revPBE+D3 single point (6 atoms, 9×9×9 k-mesh, spin-polarised, light settings): 76 s on 4 vCPUs (Intel Xeon)"}, {"method": "rVV10", "program": "VASP 6.6.1", "values": {"volume": 8.79, "a": 4.968, "c": 4.272}, "minus_measured": {"volume": -0.06, "a": -0.048, "c": 0.052}, "volume_above_measured_percent": -0.7, "magnetic_order": "ferromagnetic"}, {"method": "vdW-DF-cx", "program": "VASP 6.6.1", "values": {"volume": 8.48, "a": 4.918, "c": 4.205}, "minus_measured": {"volume": -0.37, "a": -0.098, "c": -0.015}, "volume_above_measured_percent": -4.2, "magnetic_order": "ferromagnetic"}, {"method": "vdW-DF2", "program": "VASP 6.6.1", "values": {"volume": 9.22, "a": 5.021, "c": 4.387}, "minus_measured": {"volume": 0.37, "a": 0.005, "c": 0.167}, "volume_above_measured_percent": 4.1, "magnetic_order": "ferromagnetic"}, {"method": "vdW-DF3-opt2", "program": "VASP 6.6.1", "values": {"volume": 8.55, "a": 4.924, "c": 4.23}, "minus_measured": {"volume": -0.3, "a": -0.092, "c": 0.01}, "volume_above_measured_percent": -3.4, "magnetic_order": "ferromagnetic"}], "meta-GGAs": [{"method": "LAK", "program": "VASP 6.6.1", "values": {"volume": 9.01, "a": 5.012, "c": 4.305}, "minus_measured": {"volume": 0.16, "a": -0.004, "c": 0.085}, "volume_above_measured_percent": 1.9, "magnetic_order": "ferromagnetic"}, {"method": "MS2", "program": "VASP 6.6.1", "notes": ["In our tests on magnetic metals, MS2's runs in VASP on one structure settled in states up to 0.17 eV per atom apart."], "values": {"volume": 8.59, "a": 4.886, "c": 4.32}, "minus_measured": {"volume": -0.26, "a": -0.13, "c": 0.1}, "volume_above_measured_percent": -2.9, "magnetic_order": "ferromagnetic"}, {"method": "revTPSS", "program": "VASP 6.6.1", "values": {"volume": 8.43, "a": 4.898, "c": 4.216}, "minus_measured": {"volume": -0.42, "a": -0.118, "c": -0.004}, "volume_above_measured_percent": -4.7, "magnetic_order": "ferromagnetic"}, {"method": "r²SCAN", "program": "our DFT code", "values": {"volume": 8.59, "a": 4.92, "c": 4.26}, "minus_measured": {"volume": -0.26, "a": -0.096, "c": 0.04}, "volume_above_measured_percent": -2.9, "magnetic_order": "ferromagnetic", "vCPU_hours": 0.68, "longest_run": "Our DFT code, r²SCAN single point (6 atoms, 576 k-points, spin-polarised, light settings): 3.1 min on 4 vCPUs (Intel Xeon 6975P-C)"}, {"method": "r²SCAN", "program": "VASP 6.6.1", "values": {"volume": 8.59, "a": 4.917, "c": 4.262}, "minus_measured": {"volume": -0.26, "a": -0.099, "c": 0.042}, "volume_above_measured_percent": -2.9, "magnetic_order": "ferromagnetic"}, {"method": "r²SCAN", "program": "ABINIT 10.8.3", "values": {"volume": 8.63, "a": 4.927, "c": 4.268}, "minus_measured": {"volume": -0.22, "a": -0.089, "c": 0.048}, "volume_above_measured_percent": -2.4, "magnetic_order": "ferromagnetic"}, {"method": "r²SCAN+D3", "program": "our DFT code", "values": {"volume": 8.49, "a": 4.903, "c": 4.239}, "minus_measured": {"volume": -0.36, "a": -0.113, "c": 0.019}, "volume_above_measured_percent": -4.0, "magnetic_order": "ferromagnetic", "vCPU_hours": 0.65, "longest_run": "Our DFT code, r²SCAN+D3 single point (6 atoms, 9×9×9 k-mesh, spin-polarised, light settings): 72 s on 4 vCPUs (Intel Xeon)"}, {"method": "r²SCAN+D4", "program": "our DFT code", "values": {"volume": 8.52, "a": 4.907, "c": 4.246}, "minus_measured": {"volume": -0.33, "a": -0.109, "c": 0.026}, "volume_above_measured_percent": -3.7, "magnetic_order": "ferromagnetic", "vCPU_hours": 1.1, "longest_run": "Our DFT code, r²SCAN+D4 single point (6 atoms, 9×9×9 k-mesh, spin-polarised, light settings): 3.6 min on 4 vCPUs (Intel Xeon)"}, {"method": "r²SCAN+rVV10", "program": "our DFT code", "values": {"volume": 8.54, "a": 4.911, "c": 4.247}, "minus_measured": {"volume": -0.31, "a": -0.105, "c": 0.027}, "volume_above_measured_percent": -3.5, "magnetic_order": "ferromagnetic", "vCPU_hours": 0.93, "longest_run": "Our DFT code, r²SCAN+rVV10 single point (6 atoms, 9×9×9 k-mesh, spin-polarised, light settings): 4.3 min on 4 vCPUs (Intel Xeon)"}, {"method": "r²SCAN-L", "program": "VASP 6.6.1", "values": {"volume": 8.7, "a": 4.939, "c": 4.282}, "minus_measured": {"volume": -0.15, "a": -0.077, "c": 0.062}, "volume_above_measured_percent": -1.6, "magnetic_order": "ferromagnetic"}], "hybrid functionals": [{"method": "B3LYP", "program": "our DFT code", "values": {"volume": 8.95, "a": 4.952, "c": 4.38}, "minus_measured": {"volume": 0.1, "a": -0.064, "c": 0.16}, "volume_above_measured_percent": 1.1, "magnetic_order": "ferromagnetic", "vCPU_hours": 9.6, "longest_run": "Our DFT code, B3LYP relaxation (12 atoms, 108 k-points, spin-polarised, 8 steps): 16 min on 16 vCPUs (AMD EPYC)"}, {"method": "HSE06", "program": "our DFT code", "values": {"volume": 9.11, "a": 5.135, "c": 4.145}, "minus_measured": {"volume": 0.26, "a": 0.119, "c": -0.075}, "volume_above_measured_percent": 2.9, "magnetic_order": "antiferromagnetic", "vCPU_hours": 21, "longest_run": "Our DFT code, HSE06 relaxation (12 atoms, 108 k-points, spin-polarised, 11 steps): 59 min on 16 vCPUs (Intel Xeon)"}, {"method": "HSE06+D3", "program": "our DFT code", "values": {"volume": 8.69, "a": 5.066, "c": 4.064}, "minus_measured": {"volume": -0.16, "a": 0.05, "c": -0.156}, "volume_above_measured_percent": -1.8, "magnetic_order": "ferrimagnetic", "vCPU_hours": 21, "longest_run": "Our DFT code, HSE06+D3 relaxation (12 atoms, 108 k-points, spin-polarised, 9 steps): 53 min on 16 vCPUs (Intel Xeon)", "notes_on_the_results": {"notes": ["Its ground state is ferrimagnetic by opposed spins, unequal in size or number, on sites that are all alike in the starting structure."]}}, {"method": "HSEsol", "program": "our DFT code", "values": {"volume": 8.45, "a": 4.873, "c": 4.269}, "minus_measured": {"volume": -0.4, "a": -0.143, "c": 0.049}, "volume_above_measured_percent": -4.5, "magnetic_order": "ferromagnetic", "vCPU_hours": 8.9, "longest_run": "Our DFT code, HSEsol relaxation (12 atoms, 108 k-points, spin-polarised, 14 steps): 20 min on 16 vCPUs (AMD EPYC)"}, {"method": "PBE0", "program": "our DFT code", "values": {"volume": 8.65, "a": 4.908, "c": 4.31}, "minus_measured": {"volume": -0.2, "a": -0.108, "c": 0.09}, "volume_above_measured_percent": -2.2, "magnetic_order": "ferromagnetic", "vCPU_hours": 9.5, "longest_run": "Our DFT code, PBE0 relaxation (12 atoms, 108 k-points, spin-polarised, 12 steps): 20 min on 16 vCPUs (Intel Xeon)"}, {"method": "r²SCAN0", "program": "our DFT code", "values": {"volume": 9.29, "a": 5.164, "c": 4.182}, "minus_measured": {"volume": 0.44, "a": 0.148, "c": -0.038}, "volume_above_measured_percent": 5.0, "magnetic_order": "antiferromagnetic", "vCPU_hours": 13, "longest_run": "Our DFT code, r²SCAN0 relaxation (12 atoms, 108 k-points, spin-polarised, 13 steps): 28 min on 16 vCPUs (AMD EPYC)"}, {"method": "r²SCANh", "program": "our DFT code", "values": {"volume": 8.59, "a": 4.911, "c": 4.273}, "minus_measured": {"volume": -0.26, "a": -0.105, "c": 0.053}, "volume_above_measured_percent": -3.0, "magnetic_order": "ferromagnetic", "vCPU_hours": 6.1, "longest_run": "Our DFT code, r²SCANh relaxation (12 atoms, 108 k-points, spin-polarised, 5 steps): 8.2 min on 16 vCPUs (AMD EPYC)"}]}, "without_a_value": [{"methods": ["PBE+U in our DFT code"], "why": "Our set-up doesn't run it: PBE+U's Hubbard U and elements' energies were fitted to oxides, and don't hold in an alloy."}, {"methods": ["SCAN in VASP"], "why": "Our set-up doesn't run it."}, {"methods": ["OFR2 in VASP"], "why": "Our set-up doesn't run it."}]}